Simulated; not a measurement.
{"formula": "V5Si3", "space_group": "I4/mcm", "property": "cell", "units": {"volume": "Å³ per atom", "a": "Å", "c": "Å"}, "notes": ["The measured volume is a single paper's, mostly at room temperature, and other papers' can differ from it by 1 or 2%.", "A calculated cell leaves out zero-point and thermal expansion, unless its method names them.", "The starting structure is a measured one from the Crystallography Open Database, with 16 atoms in the primitive cell.", "Each ground state has the lowest of a few collinear magnetic orders, which needn't be the real crystal's.", "A method without structure_from relaxed the crystal itself. Its time sums all of its runs on this crystal, with any search of magnetic orders. A method with structure_from starts from that ground state, whose runs its time leaves out, and so does one with relaxed_again_from, which then relaxes the crystal by its own method. Runs on elements and free atoms, which many crystals share, are mostly left out too. Machines differ, so like runs' times can differ severalfold. K-points are counted before symmetry."], "measured": [{"quantity": "volume", "value": 13.21, "conditions": "at an unlisted temperature", "source": "Acta Chemica Scandinavica 9, 1107, 1955; COD 1539602"}, {"quantity": "a", "value": 9.429, "conditions": "at an unlisted temperature", "source": "Acta Chemica Scandinavica 9, 1107, 1955; COD 1539602"}, {"quantity": "c", "value": 4.756, "conditions": "at an unlisted temperature", "source": "Acta Chemica Scandinavica 9, 1107, 1955; COD 1539602"}], "calculated": {"learned potentials": [{"method": "MACE-MPA-0 (a learned potential that was trained on PBE), at its own relaxed structure and not DFT's", "program": "UPET 0.3.1; MACE 0.3.16; ASE 3.30", "calculation": "a look by learned potentials", "values": {"volume": 12.98}, "minus_measured": {"volume": -0.23}, "vCPU_hours": 0.28, "longest_run": "The learned potentials MACE-MPA-0, PET-MAD, PET-OMat and PET-OMATPES, relaxation in each (16 atoms): 38 s on 4 vCPUs (Intel Xeon)", "time_is_shared_with": ["PET-OMATPES", "PET-OMat"]}, {"method": "PET-OMat (a learned potential that was trained on PBE), at its own relaxed structure and not DFT's", "program": "UPET 0.3.1; MACE 0.3.16; ASE 3.30", "calculation": "a look by learned potentials", "values": {"volume": 13.11}, "minus_measured": {"volume": -0.1}, "vCPU_hours": 0.28, "longest_run": "The learned potentials MACE-MPA-0, PET-MAD, PET-OMat and PET-OMATPES, relaxation in each (16 atoms): 38 s on 4 vCPUs (Intel Xeon)", "time_is_shared_with": ["PET-OMATPES", "MACE-MPA-0"]}, {"method": "PET-OMATPES (a learned potential that was trained on r²SCAN), at its own relaxed structure and not DFT's", "program": "UPET 0.3.1; MACE 0.3.16; ASE 3.30", "calculation": "a look by learned potentials", "values": {"volume": 12.83}, "minus_measured": {"volume": -0.38}, "vCPU_hours": 0.28, "longest_run": "The learned potentials MACE-MPA-0, PET-MAD, PET-OMat and PET-OMATPES, relaxation in each (16 atoms): 38 s on 4 vCPUs (Intel Xeon)", "time_is_shared_with": ["PET-OMat", "MACE-MPA-0"]}], "the local density approximation": [{"method": "LDA", "program": "our DFT code", "values": {"volume": 12.36, "a": 9.236, "c": 4.635}, "minus_measured": {"volume": -0.85, "a": -0.193, "c": -0.121}, "volume_above_measured_percent": -6.5, "magnetic_order": "none", "vCPU_hours": 0.35, "longest_run": "Our DFT code, LDA single point (32 atoms, 80 k-points, spin-polarised, light settings): 50 s on 4 vCPUs (Intel Xeon)"}], "GGAs": [{"method": "AM05", "program": "VASP 6.6.1", "values": {"volume": 12.63, "a": 9.302, "c": 4.669}, "minus_measured": {"volume": -0.58, "a": -0.127, "c": -0.087}, "volume_above_measured_percent": -4.5, "magnetic_order": "none"}, {"method": "BLYP", "program": "our DFT code", "values": {"volume": 13.53, "a": 9.502, "c": 4.796}, "minus_measured": {"volume": 0.32, "a": 0.073, "c": 0.04}, "volume_above_measured_percent": 2.4, "magnetic_order": "none", "vCPU_hours": 0.46, "longest_run": "Our DFT code, BLYP single point (32 atoms, 80 k-points, spin-polarised, light settings): 63 s on 4 vCPUs (Intel Xeon)"}, {"method": "PBE", "program": "VASP 6.6.1", "values": {"volume": 13.05, "a": 9.396, "c": 4.73}, "minus_measured": {"volume": -0.16, "a": -0.033, "c": -0.026}, "volume_above_measured_percent": -1.2, "magnetic_order": "none"}, {"method": "PBE", "program": "our DFT code", "values": {"volume": 13.05, "a": 9.396, "c": 4.729}, "minus_measured": {"volume": -0.16, "a": -0.033, "c": -0.027}, "volume_above_measured_percent": -1.3, "magnetic_order": "none", "vCPU_hours": 0.32, "longest_run": "Our DFT code, PBE single point (32 atoms, 80 k-points, spin-polarised, light settings): 33 s on 4 vCPUs (AMD EPYC)"}, {"method": "PBEsol", "program": "our DFT code", "values": {"volume": 12.66, "a": 9.308, "c": 4.678}, "minus_measured": {"volume": -0.55, "a": -0.121, "c": -0.078}, "volume_above_measured_percent": -4.2, "magnetic_order": "none", "vCPU_hours": 0.37, "longest_run": "Our DFT code, PBEsol single point (16 atoms, 160 k-points, spin-polarised, light settings): 34 s on 4 vCPUs (Intel Xeon)"}, {"method": "PBEsol", "program": "VASP 6.6.1", "values": {"volume": 12.68, "a": 9.312, "c": 4.679}, "minus_measured": {"volume": -0.53, "a": -0.117, "c": -0.077}, "volume_above_measured_percent": -4.0, "magnetic_order": "none"}, {"method": "revPBE", "program": "our DFT code", "values": {"volume": 13.23, "a": 9.438, "c": 4.753}, "minus_measured": {"volume": 0.02, "a": 0.009, "c": -0.003}, "volume_above_measured_percent": 0.1, "magnetic_order": "none", "vCPU_hours": 0.38, "longest_run": "Our DFT code, revPBE single point (32 atoms, 80 k-points, spin-polarised, light settings): 49 s on 4 vCPUs (Intel Xeon)"}, {"method": "RPBE", "program": "our DFT code", "values": {"volume": 13.3, "a": 9.454, "c": 4.762}, "minus_measured": {"volume": 0.09, "a": 0.025, "c": 0.006}, "volume_above_measured_percent": 0.7, "magnetic_order": "none", "vCPU_hours": 0.35, "longest_run": "Our DFT code, RPBE single point (16 atoms, 160 k-points, spin-polarised, light settings): 33 s on 4 vCPUs (Intel Xeon)"}], "GGAs with dispersion forces": [{"method": "BEEF-vdW", "program": "VASP 6.6.1", "values": {"volume": 13.02, "a": 9.395, "c": 4.721}, "minus_measured": {"volume": -0.19, "a": -0.034, "c": -0.035}, "volume_above_measured_percent": -1.4, "magnetic_order": "none"}, {"method": "optB86b-vdW", "program": "VASP 6.6.1", "values": {"volume": 12.88, "a": 9.361, "c": 4.705}, "minus_measured": {"volume": -0.33, "a": -0.068, "c": -0.051}, "volume_above_measured_percent": -2.5, "magnetic_order": "none"}, {"method": "optB88-vdW", "program": "VASP 6.6.1", "values": {"volume": 13.06, "a": 9.399, "c": 4.729}, "minus_measured": {"volume": -0.15, "a": -0.03, "c": -0.027}, "volume_above_measured_percent": -1.2, "magnetic_order": "none"}, {"method": "PBE+D3", "program": "our DFT code", "values": {"volume": 12.53, "a": 9.278, "c": 4.657}, "minus_measured": {"volume": -0.68, "a": -0.151, "c": -0.099}, "volume_above_measured_percent": -5.2, "magnetic_order": "none", "vCPU_hours": 0.56, "longest_run": "Our DFT code, PBE+D3 single point (32 atoms, 80 k-points, spin-polarised, light settings): 70 s on 4 vCPUs (Intel Xeon)"}, {"method": "rev-vdW-DF2", "program": "VASP 6.6.1", "values": {"volume": 12.89, "a": 9.363, "c": 4.707}, "minus_measured": {"volume": -0.32, "a": -0.066, "c": -0.049}, "volume_above_measured_percent": -2.4, "magnetic_order": "none"}, {"method": "revPBE+D3", "program": "our DFT code", "values": {"volume": 12.24, "a": 9.211, "c": 4.616}, "minus_measured": {"volume": -0.97, "a": -0.218, "c": -0.14}, "volume_above_measured_percent": -7.4, "magnetic_order": "none", "vCPU_hours": 0.41, "longest_run": "Our DFT code, revPBE+D3 relaxation (16 atoms, 180 k-points, 6 steps): 35 s on 4 vCPUs (Intel Xeon)"}, {"method": "rVV10", "program": "VASP 6.6.1", "values": {"volume": 13.13, "a": 9.416, "c": 4.739}, "minus_measured": {"volume": -0.08, "a": -0.013, "c": -0.017}, "volume_above_measured_percent": -0.6, "magnetic_order": "none"}, {"method": "vdW-DF-cx", "program": "VASP 6.6.1", "values": {"volume": 12.77, "a": 9.335, "c": 4.689}, "minus_measured": {"volume": -0.44, "a": -0.094, "c": -0.067}, "volume_above_measured_percent": -3.4, "magnetic_order": "none"}, {"method": "vdW-DF2", "program": "VASP 6.6.1", "values": {"volume": 13.64, "a": 9.531, "c": 4.807}, "minus_measured": {"volume": 0.43, "a": 0.102, "c": 0.051}, "volume_above_measured_percent": 3.3, "magnetic_order": "none"}, {"method": "vdW-DF3-opt2", "program": "VASP 6.6.1", "values": {"volume": 12.85, "a": 9.354, "c": 4.701}, "minus_measured": {"volume": -0.36, "a": -0.075, "c": -0.055}, "volume_above_measured_percent": -2.7, "magnetic_order": "none"}], "meta-GGAs": [{"method": "LAK", "program": "VASP 6.6.1", "values": {"volume": 13.28, "a": 9.459, "c": 4.75}, "minus_measured": {"volume": 0.07, "a": 0.03, "c": -0.006}, "volume_above_measured_percent": 0.5, "magnetic_order": "antiferromagnetic"}, {"method": "MS2", "program": "VASP 6.6.1", "values": {"volume": 12.79, "a": 9.344, "c": 4.688}, "minus_measured": {"volume": -0.42, "a": -0.085, "c": -0.068}, "volume_above_measured_percent": -3.2, "magnetic_order": "none"}, {"method": "OFR2", "program": "VASP 6.6.1", "values": {"volume": 12.73, "a": 9.323, "c": 4.685}, "minus_measured": {"volume": -0.48, "a": -0.106, "c": -0.071}, "volume_above_measured_percent": -3.7, "magnetic_order": "none"}, {"method": "revTPSS", "program": "VASP 6.6.1", "values": {"volume": 12.72, "a": 9.329, "c": 4.679}, "minus_measured": {"volume": -0.49, "a": -0.1, "c": -0.077}, "volume_above_measured_percent": -3.7, "magnetic_order": "none"}, {"method": "r²SCAN", "program": "our DFT code", "values": {"volume": 12.83, "a": 9.351, "c": 4.697}, "minus_measured": {"volume": -0.38, "a": -0.078, "c": -0.059}, "volume_above_measured_percent": -2.9, "magnetic_order": "none", "vCPU_hours": 0.6, "longest_run": "Our DFT code, r²SCAN single point (16 atoms, 160 k-points, spin-polarised, light settings): 70 s on 4 vCPUs (Intel Xeon Platinum 8259CL)"}, {"method": "r²SCAN", "program": "VASP 6.6.1", "values": {"volume": 12.84, "a": 9.35, "c": 4.698}, "minus_measured": {"volume": -0.37, "a": -0.079, "c": -0.058}, "volume_above_measured_percent": -2.9, "magnetic_order": "none"}, {"method": "r²SCAN", "program": "ABINIT 10.8.3", "values": {"volume": 12.88, "a": 9.361, "c": 4.702}, "minus_measured": {"volume": -0.33, "a": -0.068, "c": -0.054}, "volume_above_measured_percent": -2.6, "magnetic_order": "none"}, {"method": "r²SCAN+D3", "program": "our DFT code", "values": {"volume": 12.61, "a": 9.298, "c": 4.665}, "minus_measured": {"volume": -0.6, "a": -0.131, "c": -0.091}, "volume_above_measured_percent": -4.6, "magnetic_order": "none", "vCPU_hours": 0.63, "longest_run": "Our DFT code, r²SCAN+D3 relaxation (16 atoms, 180 k-points, 5 steps): 27 s on 16 vCPUs (Intel Xeon)"}, {"method": "r²SCAN+D4", "program": "our DFT code", "values": {"volume": 12.73, "a": 9.328, "c": 4.683}, "minus_measured": {"volume": -0.48, "a": -0.101, "c": -0.073}, "volume_above_measured_percent": -3.6, "magnetic_order": "none", "vCPU_hours": 0.7, "longest_run": "Our DFT code, r²SCAN+D4 single point (16 atoms, 160 k-points, spin-polarised, light settings): 22 s on 16 vCPUs (Intel Xeon)"}, {"method": "r²SCAN+rVV10", "program": "our DFT code", "values": {"volume": 12.76, "a": 9.335, "c": 4.687}, "minus_measured": {"volume": -0.45, "a": -0.094, "c": -0.069}, "volume_above_measured_percent": -3.4, "magnetic_order": "none", "vCPU_hours": 0.63, "longest_run": "Our DFT code, r²SCAN+rVV10 single point (32 atoms, 80 k-points, spin-polarised, light settings): 16 s on 16 vCPUs (AMD EPYC)"}, {"method": "r²SCAN-L", "program": "VASP 6.6.1", "values": {"volume": 12.88, "a": 9.357, "c": 4.706}, "minus_measured": {"volume": -0.33, "a": -0.072, "c": -0.05}, "volume_above_measured_percent": -2.5, "magnetic_order": "none"}, {"method": "SCAN", "program": "VASP 6.6.1", "values": {"volume": 12.84, "a": 9.349, "c": 4.702}, "minus_measured": {"volume": -0.37, "a": -0.08, "c": -0.054}, "volume_above_measured_percent": -2.8, "magnetic_order": "antiferromagnetic, undecided"}], "hybrid functionals": [{"method": "B3LYP", "program": "our DFT code", "values": {"volume": 13.01, "a": 9.388, "c": 4.724}, "minus_measured": {"volume": -0.2, "a": -0.041, "c": -0.032}, "volume_above_measured_percent": -1.5, "magnetic_order": "none", "vCPU_hours": 8.1, "longest_run": "Our DFT code, B3LYP single point (16 atoms, 81 k-points, spin-polarised): 22 min on 16 vCPUs (Intel Xeon)"}, {"method": "HSE06", "program": "our DFT code", "values": {"volume": 12.63, "a": 9.302, "c": 4.67}, "minus_measured": {"volume": -0.58, "a": -0.127, "c": -0.086}, "volume_above_measured_percent": -4.4, "magnetic_order": "none", "vCPU_hours": 5.1, "longest_run": "Our DFT code, HSE06 single point (16 atoms, 81 k-points, spin-polarised): 10 min on 16 vCPUs (Intel Xeon)"}, {"method": "HSE06+D3", "program": "our DFT code", "values": {"volume": 12.04, "a": 9.16, "c": 4.591}, "minus_measured": {"volume": -1.17, "a": -0.269, "c": -0.165}, "volume_above_measured_percent": -8.9, "magnetic_order": "none", "vCPU_hours": 3.6, "longest_run": "Our DFT code, HSE06+D3 single point (16 atoms, 81 k-points, spin-polarised): 5.1 min on 16 vCPUs (AMD EPYC)"}, {"method": "HSEsol", "program": "our DFT code", "values": {"volume": 12.38, "a": 9.242, "c": 4.639}, "minus_measured": {"volume": -0.83, "a": -0.187, "c": -0.117}, "volume_above_measured_percent": -6.3, "magnetic_order": "none", "vCPU_hours": 4.5, "longest_run": "Our DFT code, HSEsol single point (16 atoms, 81 k-points, spin-polarised): 5.8 min on 16 vCPUs (AMD EPYC)"}, {"method": "PBE0", "program": "our DFT code", "values": {"volume": 12.6, "a": 9.291, "c": 4.671}, "minus_measured": {"volume": -0.61, "a": -0.138, "c": -0.085}, "volume_above_measured_percent": -4.6, "magnetic_order": "none", "vCPU_hours": 7.7, "longest_run": "Our DFT code, PBE0 single point (16 atoms, 81 k-points, spin-polarised): 20 min on 16 vCPUs (AMD EPYC)"}, {"method": "r²SCAN0", "program": "our DFT code", "values": {"volume": 12.5, "a": 9.272, "c": 4.652}, "minus_measured": {"volume": -0.71, "a": -0.157, "c": -0.104}, "volume_above_measured_percent": -5.4, "magnetic_order": "none", "vCPU_hours": 4.4, "longest_run": "Our DFT code, r²SCAN0 single point (16 atoms, 81 k-points, spin-polarised): 7.6 min on 16 vCPUs (AMD EPYC)"}, {"method": "r²SCANh", "program": "our DFT code", "values": {"volume": 12.69, "a": 9.314, "c": 4.681}, "minus_measured": {"volume": -0.52, "a": -0.115, "c": -0.075}, "volume_above_measured_percent": -4.0, "magnetic_order": "none", "vCPU_hours": 5.2, "longest_run": "Our DFT code, r²SCANh relaxation (16 atoms, 81 k-points, 4 steps): 7.0 min on 16 vCPUs (Intel Xeon)"}]}, "without_a_value": [{"methods": ["PBE+U in our DFT code"], "why": "Our set-up doesn't run it: PBE+U's Hubbard U and elements' energies were fitted to oxides, and don't hold in an alloy."}]}